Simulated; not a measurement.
{"formula": "Na2WO4", "space_group": "Fd-3m", "property": "cell", "units": {"volume": "Å³ per atom", "a": "Å"}, "notes": ["The measured volume is a single paper's, mostly at room temperature, and other papers' can differ from it by 1 or 2%.", "A calculated cell leaves out zero-point and thermal expansion, unless its method names them.", "The starting structure is a measured one from the Crystallography Open Database, with 14 atoms in the primitive cell.", "The ground states with a U are in PBE+U (U = 6.2 eV on W).", "A method without structure_from relaxed the crystal itself. Its time sums all of its runs on this crystal, with any search of magnetic orders. A method with structure_from starts from that ground state, whose runs its time leaves out, and so does one with relaxed_again_from, which then relaxes the crystal by its own method. Runs on elements and free atoms, which many crystals share, are mostly left out too. Machines differ, so like runs' times can differ severalfold. K-points are counted before symmetry."], "measured": [{"quantity": "volume", "value": 13.59, "conditions": "at 298 K", "source": "Fortes, Acta Crystallographica E, 2015; COD 2240656"}, {"quantity": "a", "value": 9.13, "conditions": "at 298 K", "source": "Fortes, Acta Crystallographica E, 2015; COD 2240656"}], "calculated": {"learned potentials": [{"method": "PET-MAD (a learned potential that was trained on r²SCAN), at its own relaxed structure and not DFT's", "program": "UPET 0.3.1; MACE 0.3.16; ASE 3.30", "calculation": "a look by learned potentials", "values": {"volume": 13.32}, "minus_measured": {"volume": -0.27}, "vCPU_hours": 0.37, "longest_run": "The learned potentials MACE-MPA-0, PET-MAD, PET-OMat and PET-OMATPES, relaxation in each (8 atoms): 48 s on 4 vCPUs (AMD EPYC)", "time_is_shared_with": ["PET-OMATPES"]}, {"method": "PET-OMATPES (a learned potential that was trained on r²SCAN), at its own relaxed structure and not DFT's", "program": "UPET 0.3.1; MACE 0.3.16; ASE 3.30", "calculation": "a look by learned potentials", "values": {"volume": 13.36}, "minus_measured": {"volume": -0.23}, "vCPU_hours": 0.37, "longest_run": "The learned potentials MACE-MPA-0, PET-MAD, PET-OMat and PET-OMATPES, relaxation in each (8 atoms): 48 s on 4 vCPUs (AMD EPYC)", "time_is_shared_with": ["PET-MAD"]}], "the local density approximation": [{"method": "LDA", "program": "our DFT code", "values": {"volume": 12.72, "a": 8.931}, "minus_measured": {"volume": -0.87, "a": -0.199}, "volume_above_measured_percent": -6.4, "vCPU_hours": 0.031, "longest_run": "Our DFT code, LDA relaxation (14 atoms, 4×4×4 k-mesh, 5 steps): 12 s on 4 vCPUs (Intel Xeon)"}], "GGAs": [{"method": "AM05", "program": "VASP 6.6.1", "values": {"volume": 13.88, "a": 9.194}, "minus_measured": {"volume": 0.29, "a": 0.064}, "volume_above_measured_percent": 2.1}, {"method": "BLYP", "program": "our DFT code", "values": {"volume": 14.43, "a": 9.314}, "minus_measured": {"volume": 0.84, "a": 0.184}, "volume_above_measured_percent": 6.2, "vCPU_hours": 0.041, "longest_run": "Our DFT code, BLYP relaxation (14 atoms, 4×4×4 k-mesh, 7 steps): 16 s on 4 vCPUs (Intel Xeon)"}, {"method": "PBE", "program": "VASP 6.6.1", "values": {"volume": 14.12, "a": 9.247}, "minus_measured": {"volume": 0.53, "a": 0.117}, "volume_above_measured_percent": 3.9}, {"method": "PBE", "program": "our DFT code", "values": {"volume": 14.09, "a": 9.241}, "minus_measured": {"volume": 0.5, "a": 0.111}, "volume_above_measured_percent": 3.7, "vCPU_hours": 0.028, "longest_run": "Our DFT code, PBE single point (14 atoms, 4×4×4 k-mesh, spin-polarised): 7 s on 4 vCPUs (Intel Xeon)"}, {"method": "PBEsol", "program": "our DFT code", "values": {"volume": 13.5, "a": 9.109}, "minus_measured": {"volume": -0.09, "a": -0.021}, "volume_above_measured_percent": -0.7, "vCPU_hours": 0.031, "longest_run": "Our DFT code, PBEsol relaxation (14 atoms, 4×4×4 k-mesh, 4 steps): 9 s on 4 vCPUs (Intel Xeon)"}, {"method": "PBEsol", "program": "VASP 6.6.1", "values": {"volume": 13.55, "a": 9.12}, "minus_measured": {"volume": -0.04, "a": -0.01}, "volume_above_measured_percent": -0.3}, {"method": "revPBE", "program": "our DFT code", "values": {"volume": 14.8, "a": 9.393}, "minus_measured": {"volume": 1.21, "a": 0.263}, "volume_above_measured_percent": 8.9, "vCPU_hours": 0.031, "longest_run": "Our DFT code, revPBE relaxation (14 atoms, 4×4×4 k-mesh, 8 steps): 13 s on 4 vCPUs (AMD EPYC)"}, {"method": "RPBE", "program": "our DFT code", "values": {"volume": 14.94, "a": 9.422}, "minus_measured": {"volume": 1.35, "a": 0.292}, "volume_above_measured_percent": 9.9, "vCPU_hours": 0.041, "longest_run": "Our DFT code, RPBE relaxation (14 atoms, 4×4×4 k-mesh, 8 steps): 19 s on 4 vCPUs (Intel Xeon)"}], "GGAs with dispersion forces": [{"method": "BEEF-vdW", "program": "VASP 6.6.1", "values": {"volume": 14.23, "a": 9.271}, "minus_measured": {"volume": 0.64, "a": 0.141}, "volume_above_measured_percent": 4.7}, {"method": "optB86b-vdW", "program": "VASP 6.6.1", "values": {"volume": 13.6, "a": 9.132}, "minus_measured": {"volume": 0.01, "a": 0.002}, "volume_above_measured_percent": 0.1}, {"method": "optB88-vdW", "program": "VASP 6.6.1", "values": {"volume": 13.6, "a": 9.132}, "minus_measured": {"volume": 0.01, "a": 0.002}, "volume_above_measured_percent": 0.1}, {"method": "PBE+D3", "program": "our DFT code", "values": {"volume": 13.56, "a": 9.122}, "minus_measured": {"volume": -0.03, "a": -0.008}, "volume_above_measured_percent": -0.3, "vCPU_hours": 0.026, "longest_run": "Our DFT code, PBE+D3 relaxation (14 atoms, 4×4×4 k-mesh, 5 steps): 7 s on 4 vCPUs (AMD EPYC)"}, {"method": "rev-vdW-DF2", "program": "VASP 6.6.1", "values": {"volume": 13.64, "a": 9.141}, "minus_measured": {"volume": 0.05, "a": 0.011}, "volume_above_measured_percent": 0.4}, {"method": "revPBE+D3", "program": "our DFT code", "values": {"volume": 13.68, "a": 9.149}, "minus_measured": {"volume": 0.09, "a": 0.019}, "volume_above_measured_percent": 0.6, "vCPU_hours": 0.036, "longest_run": "Our DFT code, revPBE+D3 relaxation (14 atoms, 4×4×4 k-mesh, 5 steps): 14 s on 4 vCPUs (Intel Xeon)"}, {"method": "rVV10", "program": "VASP 6.6.1", "values": {"volume": 13.65, "a": 9.144}, "minus_measured": {"volume": 0.06, "a": 0.014}, "volume_above_measured_percent": 0.5}, {"method": "vdW-DF-cx", "program": "VASP 6.6.1", "values": {"volume": 13.75, "a": 9.165}, "minus_measured": {"volume": 0.16, "a": 0.035}, "volume_above_measured_percent": 1.2}, {"method": "vdW-DF2", "program": "VASP 6.6.1", "values": {"volume": 14.17, "a": 9.258}, "minus_measured": {"volume": 0.58, "a": 0.128}, "volume_above_measured_percent": 4.3}, {"method": "vdW-DF3-opt2", "program": "VASP 6.6.1", "values": {"volume": 13.49, "a": 9.108}, "minus_measured": {"volume": -0.1, "a": -0.022}, "volume_above_measured_percent": -0.7}], "meta-GGAs": [{"method": "LAK", "program": "VASP 6.6.1", "values": {"volume": 13.26, "a": 9.055}, "minus_measured": {"volume": -0.33, "a": -0.075}, "volume_above_measured_percent": -2.4}, {"method": "MS2", "program": "VASP 6.6.1", "values": {"volume": 13.4, "a": 9.086}, "minus_measured": {"volume": -0.19, "a": -0.044}, "volume_above_measured_percent": -1.4}, {"method": "revTPSS", "program": "VASP 6.6.1", "values": {"volume": 13.76, "a": 9.168}, "minus_measured": {"volume": 0.17, "a": 0.038}, "volume_above_measured_percent": 1.3}, {"method": "r²SCAN", "program": "our DFT code", "values": {"volume": 13.41, "a": 9.089}, "minus_measured": {"volume": -0.18, "a": -0.041}, "volume_above_measured_percent": -1.4, "vCPU_hours": 0.048, "longest_run": "Our DFT code, r²SCAN single point (14 atoms, 4×4×4 k-mesh, spin-polarised): 13 s on 4 vCPUs (Intel Xeon)"}, {"method": "r²SCAN", "program": "VASP 6.6.1", "values": {"volume": 13.34, "a": 9.074}, "minus_measured": {"volume": -0.25, "a": -0.056}, "volume_above_measured_percent": -1.8}, {"method": "r²SCAN", "program": "ABINIT 10.8.3", "values": {"volume": 13.52, "a": 9.114}, "minus_measured": {"volume": -0.07, "a": -0.016}, "volume_above_measured_percent": -0.5}, {"method": "r²SCAN+D3", "program": "our DFT code", "values": {"volume": 13.17, "a": 9.035}, "minus_measured": {"volume": -0.42, "a": -0.095}, "volume_above_measured_percent": -3.1, "vCPU_hours": 0.044, "longest_run": "Our DFT code, r²SCAN+D3 relaxation (14 atoms, 4×4×4 k-mesh, 4 steps): 15 s on 4 vCPUs (Intel Xeon)"}, {"method": "r²SCAN+D4", "program": "our DFT code", "values": {"volume": 13.26, "a": 9.056}, "minus_measured": {"volume": -0.33, "a": -0.074}, "volume_above_measured_percent": -2.4, "vCPU_hours": 0.048, "longest_run": "Our DFT code, r²SCAN+D4 single point (14 atoms, 4×4×4 k-mesh, spin-polarised): 12 s on 4 vCPUs (Intel Xeon)"}, {"method": "r²SCAN+rVV10", "program": "our DFT code", "values": {"volume": 13.17, "a": 9.035}, "minus_measured": {"volume": -0.42, "a": -0.095}, "volume_above_measured_percent": -3.1, "vCPU_hours": 0.081, "longest_run": "Our DFT code, r²SCAN+rVV10 relaxation (14 atoms, 4×4×4 k-mesh, 4 steps): 23 s on 4 vCPUs (AMD EPYC)"}, {"method": "SCAN", "program": "VASP 6.6.1", "values": {"volume": 13.14, "a": 9.029}, "minus_measured": {"volume": -0.45, "a": -0.101}, "volume_above_measured_percent": -3.3}], "functionals with a Hubbard U": [{"method": "PBE+U", "program": "our DFT code", "values": {"volume": 14.14, "a": 9.251}, "minus_measured": {"volume": 0.55, "a": 0.121}, "volume_above_measured_percent": 4.0, "vCPU_hours": 0.042, "longest_run": "Our DFT code, PBE+U single point with band energies (14 atoms, 6×6×6 k-mesh, bands at 32 k-points): 10 s on 4 vCPUs (Intel Xeon)"}], "hybrid functionals": [{"method": "B3LYP", "program": "our DFT code", "values": {"volume": 13.91, "a": 9.201}, "minus_measured": {"volume": 0.32, "a": 0.071}, "volume_above_measured_percent": 2.4, "vCPU_hours": 0.26, "longest_run": "Our DFT code, B3LYP relaxation (14 atoms, 16 k-points, 4 steps): 30 s on 16 vCPUs (Intel Xeon)"}, {"method": "HSE06", "program": "our DFT code", "values": {"volume": 13.67, "a": 9.148}, "minus_measured": {"volume": 0.08, "a": 0.018}, "volume_above_measured_percent": 0.6, "vCPU_hours": 0.26, "longest_run": "Our DFT code, HSE06 relaxation (14 atoms, 16 k-points, 4 steps): 29 s on 16 vCPUs (Intel Xeon)"}, {"method": "HSE06", "program": "VASP 6.6.1", "values": {"volume": 13.73, "a": 9.161}, "minus_measured": {"volume": 0.14, "a": 0.031}, "volume_above_measured_percent": 1.0}, {"method": "HSE06+D3", "program": "our DFT code", "values": {"volume": 13.05, "a": 9.008}, "minus_measured": {"volume": -0.54, "a": -0.122}, "volume_above_measured_percent": -3.9, "vCPU_hours": 0.28, "longest_run": "Our DFT code, HSE06+D3 relaxation (14 atoms, 16 k-points, 4 steps): 29 s on 16 vCPUs (Intel Xeon)"}, {"method": "HSEsol", "program": "our DFT code", "values": {"volume": 13.26, "a": 9.057}, "minus_measured": {"volume": -0.33, "a": -0.073}, "volume_above_measured_percent": -2.4, "vCPU_hours": 0.26, "longest_run": "Our DFT code, HSEsol single point with band energies (14 atoms, 3×3×3 k-mesh, bands at 2 k-points): 29 s on 16 vCPUs (Intel Xeon)"}, {"method": "PBE0", "program": "our DFT code", "values": {"volume": 13.65, "a": 9.143}, "minus_measured": {"volume": 0.06, "a": 0.013}, "volume_above_measured_percent": 0.4, "vCPU_hours": 0.34, "longest_run": "Our DFT code, PBE0 relaxation (14 atoms, 16 k-points, 4 steps): 57 s on 16 vCPUs (AMD EPYC)"}, {"method": "r²SCAN0", "program": "our DFT code", "values": {"volume": 13.24, "a": 9.051}, "minus_measured": {"volume": -0.35, "a": -0.079}, "volume_above_measured_percent": -2.6, "vCPU_hours": 0.39, "longest_run": "Our DFT code, r²SCAN0 relaxation (14 atoms, 16 k-points, 4 steps): 62 s on 16 vCPUs (AMD EPYC)"}, {"method": "r²SCANh", "program": "our DFT code", "values": {"volume": 13.34, "a": 9.073}, "minus_measured": {"volume": -0.25, "a": -0.057}, "volume_above_measured_percent": -1.9, "vCPU_hours": 0.18, "longest_run": "Our DFT code, r²SCANh relaxation (14 atoms, 16 k-points, 4 steps): 21 s on 16 vCPUs (AMD EPYC)"}]}, "without_a_value": [{"methods": ["r²SCAN-L in VASP"], "why": "Our set-up doesn't run it."}, {"methods": ["OFR2 in VASP"], "why": "Our set-up doesn't run it."}]}